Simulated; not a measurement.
{"formula": "La3S4", "space_group": "I-43d", "property": "cell", "units": {"volume": "Å³ per atom", "a": "Å"}, "notes": ["The measured volume is a single paper's, mostly at room temperature, and other papers' can differ from it by 1 or 2%.", "A calculated cell leaves out zero-point and thermal expansion, unless its method names them.", "The starting structure is a measured one from the Crystallography Open Database, with 14 atoms in the primitive cell.", "Each ground state has the lowest of a few collinear magnetic orders, which needn't be the real crystal's.", "A method without structure_from relaxed the crystal itself. Its time sums all of its runs on this crystal, with any search of magnetic orders. A method with structure_from starts from that ground state, whose runs its time leaves out, and so does one with relaxed_again_from, which then relaxes the crystal by its own method. Runs on elements and free atoms, which many crystals share, are mostly left out too. Machines differ, so like runs' times can differ severalfold. K-points are counted before symmetry."], "measured": [{"quantity": "volume", "value": 23.76, "conditions": "at an unlisted temperature", "source": "Bulletin de la Societe Chimique de France, page 30, 1969; COD 1539565"}, {"quantity": "a", "value": 8.73, "conditions": "at an unlisted temperature", "source": "Bulletin de la Societe Chimique de France, page 30, 1969; COD 1539565"}], "calculated": {"the local density approximation": [{"method": "LDA", "program": "our DFT code", "values": {"volume": 22.3, "a": 8.548}, "minus_measured": {"volume": -1.46, "a": -0.182}, "volume_above_measured_percent": -6.1, "magnetic_order": "none", "vCPU_hours": 0.38, "longest_run": "Our DFT code, LDA single point (14 atoms, 5×5×5 k-mesh, spin-polarised, light settings): 28 s on 4 vCPUs (Intel Xeon)"}], "GGAs": [{"method": "AM05", "program": "VASP 6.6.1", "values": {"volume": 22.88, "a": 8.621}, "minus_measured": {"volume": -0.88, "a": -0.109}, "volume_above_measured_percent": -3.7, "magnetic_order": "none"}, {"method": "BLYP", "program": "our DFT code", "values": {"volume": 25.51, "a": 8.939}, "minus_measured": {"volume": 1.75, "a": 0.209}, "volume_above_measured_percent": 7.3, "magnetic_order": "none", "vCPU_hours": 0.47, "longest_run": "Our DFT code, BLYP single point (14 atoms, 5×5×5 k-mesh, spin-polarised, light settings): 39 s on 4 vCPUs (Intel Xeon)"}, {"method": "PBE", "program": "our DFT code", "values": {"volume": 23.88, "a": 8.744}, "minus_measured": {"volume": 0.12, "a": 0.014}, "volume_above_measured_percent": 0.5, "magnetic_order": "none", "vCPU_hours": 0.49, "longest_run": "Our DFT code, PBE single point with band energies (14 atoms, 6×6×6 k-mesh, bands at 47 k-points): 70 s on 4 vCPUs (Intel Xeon)"}, {"method": "PBEsol", "program": "our DFT code", "values": {"volume": 22.8, "a": 8.61}, "minus_measured": {"volume": -0.96, "a": -0.12}, "volume_above_measured_percent": -4.1, "magnetic_order": "none", "vCPU_hours": 0.59, "longest_run": "Our DFT code, PBEsol single point (28 atoms, 64 k-points, spin-polarised, light settings): 62 s on 16 vCPUs (Intel Xeon)"}, {"method": "revPBE", "program": "our DFT code", "values": {"volume": 24.39, "a": 8.807}, "minus_measured": {"volume": 0.63, "a": 0.077}, "volume_above_measured_percent": 2.7, "magnetic_order": "none", "vCPU_hours": 0.59, "longest_run": "Our DFT code, revPBE single point (28 atoms, 54 k-points, spin-polarised, light settings): 46 s on 16 vCPUs (Intel Xeon)"}, {"method": "RPBE", "program": "our DFT code", "values": {"volume": 24.61, "a": 8.832}, "minus_measured": {"volume": 0.85, "a": 0.102}, "volume_above_measured_percent": 3.5, "magnetic_order": "none", "vCPU_hours": 0.51, "longest_run": "Our DFT code, RPBE single point (14 atoms, 5×5×5 k-mesh, spin-polarised, light settings): 46 s on 4 vCPUs (Intel Xeon)"}, {"method": "PBEsol, at 300 K with vibrations, on the crystal relaxed again in that", "program": "Our DFT code; the learned potential PET-MAD; the learned potential PET-OMat", "relaxed_again_from": "r²SCAN", "calculation": "quasi-harmonic phonons", "notes": ["Learned potentials only chose its wavevectors and screened its stability."], "values": {"volume": 23.12}, "details": {"volume": "and 22.79 without them"}, "minus_measured": {"volume": -0.64}, "vCPU_hours": 3.1, "longest_run": "Our DFT code, PBEsol single point (28 atoms, 48 k-points): 61 s on 16 vCPUs (Intel Xeon)"}], "GGAs with dispersion forces": [{"method": "BEEF-vdW", "program": "VASP 6.6.1", "notes": ["The ground state's runs didn't search the filling of the open d or f shell, so a state of lower energy, perhaps with a gap, may have been missed."], "values": {"volume": 24.33, "a": 8.799}, "minus_measured": {"volume": 0.57, "a": 0.069}, "volume_above_measured_percent": 2.4, "magnetic_order": "ferromagnetic, undecided"}, {"method": "optB86b-vdW", "program": "VASP 6.6.1", "values": {"volume": 23.37, "a": 8.682}, "minus_measured": {"volume": -0.39, "a": -0.048}, "volume_above_measured_percent": -1.6, "magnetic_order": "none"}, {"method": "optB88-vdW", "program": "VASP 6.6.1", "values": {"volume": 23.86, "a": 8.742}, "minus_measured": {"volume": 0.1, "a": 0.012}, "volume_above_measured_percent": 0.4, "magnetic_order": "none"}, {"method": "PBE+D3", "program": "our DFT code", "values": {"volume": 23.02, "a": 8.638}, "minus_measured": {"volume": -0.74, "a": -0.092}, "volume_above_measured_percent": -3.1, "magnetic_order": "none", "vCPU_hours": 0.51, "longest_run": "Our DFT code, PBE+D3 single point (28 atoms, 54 k-points, spin-polarised, light settings): 44 s on 16 vCPUs (Intel Xeon)"}, {"method": "rev-vdW-DF2", "program": "VASP 6.6.1", "values": {"volume": 23.42, "a": 8.688}, "minus_measured": {"volume": -0.34, "a": -0.042}, "volume_above_measured_percent": -1.4, "magnetic_order": "none"}, {"method": "revPBE+D3", "program": "our DFT code", "values": {"volume": 22.73, "a": 8.602}, "minus_measured": {"volume": -1.03, "a": -0.128}, "volume_above_measured_percent": -4.3, "magnetic_order": "none", "vCPU_hours": 0.43, "longest_run": "Our DFT code, revPBE+D3 single point (14 atoms, 5×5×5 k-mesh, spin-polarised, light settings): 31 s on 4 vCPUs (Intel Xeon)"}, {"method": "rVV10", "program": "VASP 6.6.1", "values": {"volume": 24.44, "a": 8.813}, "minus_measured": {"volume": 0.68, "a": 0.083}, "volume_above_measured_percent": 2.9, "magnetic_order": "none"}, {"method": "vdW-DF-cx", "program": "VASP 6.6.1", "values": {"volume": 23.01, "a": 8.637}, "minus_measured": {"volume": -0.75, "a": -0.093}, "volume_above_measured_percent": -3.1, "magnetic_order": "none"}, {"method": "vdW-DF2", "program": "VASP 6.6.1", "values": {"volume": 26.06, "a": 9.003}, "minus_measured": {"volume": 2.3, "a": 0.273}, "volume_above_measured_percent": 9.7, "magnetic_order": "none"}, {"method": "vdW-DF3-opt2", "program": "VASP 6.6.1", "values": {"volume": 23.3, "a": 8.673}, "minus_measured": {"volume": -0.46, "a": -0.057}, "volume_above_measured_percent": -1.9, "magnetic_order": "none"}], "meta-GGAs": [{"method": "LAK", "program": "VASP 6.6.1", "notes": ["The ground state's runs didn't search the filling of the open d or f shell, so a state of lower energy, perhaps with a gap, may have been missed."], "values": {"volume": 25.08, "a": 8.888}, "minus_measured": {"volume": 1.32, "a": 0.158}, "volume_above_measured_percent": 5.5, "magnetic_order": "ferromagnetic, undecided"}, {"method": "MS2", "program": "VASP 6.6.1", "values": {"volume": 23.5, "a": 8.698}, "minus_measured": {"volume": -0.26, "a": -0.032}, "volume_above_measured_percent": -1.1, "magnetic_order": "none"}, {"method": "revTPSS", "program": "VASP 6.6.1", "values": {"volume": 23.57, "a": 8.706}, "minus_measured": {"volume": -0.19, "a": -0.024}, "volume_above_measured_percent": -0.8, "magnetic_order": "none"}, {"method": "r²SCAN", "program": "our DFT code", "values": {"volume": 23.99, "a": 8.758}, "minus_measured": {"volume": 0.23, "a": 0.028}, "volume_above_measured_percent": 0.9, "magnetic_order": "none", "vCPU_hours": 0.47, "longest_run": "Our DFT code, r²SCAN single point (28 atoms, 64 k-points, spin-polarised, light settings): 26 s on 16 vCPUs (AMD EPYC)"}, {"method": "r²SCAN", "program": "VASP 6.6.1", "values": {"volume": 23.98, "a": 8.757}, "minus_measured": {"volume": 0.22, "a": 0.027}, "volume_above_measured_percent": 0.9, "magnetic_order": "none"}, {"method": "r²SCAN+D3", "program": "our DFT code", "values": {"volume": 23.58, "a": 8.708}, "minus_measured": {"volume": -0.18, "a": -0.022}, "volume_above_measured_percent": -0.8, "magnetic_order": "none", "vCPU_hours": 0.58, "longest_run": "Our DFT code, r²SCAN+D3 single point (28 atoms, 64 k-points, spin-polarised, light settings): 47 s on 16 vCPUs (Intel Xeon)"}, {"method": "r²SCAN+D4", "program": "our DFT code", "values": {"volume": 23.73, "a": 8.726}, "minus_measured": {"volume": -0.03, "a": -0.004}, "volume_above_measured_percent": -0.1, "magnetic_order": "none", "vCPU_hours": 0.51, "longest_run": "Our DFT code, r²SCAN+D4 single point (14 atoms, 7×7×7 k-mesh): 31 s on 4 vCPUs (Intel Xeon)"}, {"method": "r²SCAN+rVV10", "program": "our DFT code", "values": {"volume": 23.67, "a": 8.719}, "minus_measured": {"volume": -0.09, "a": -0.011}, "volume_above_measured_percent": -0.4, "magnetic_order": "none", "vCPU_hours": 0.57, "longest_run": "Our DFT code, r²SCAN+rVV10 single point (14 atoms, 5×5×5 k-mesh, spin-polarised, light settings): 31 s on 4 vCPUs (Intel Xeon)"}, {"method": "SCAN", "program": "VASP 6.6.1", "values": {"volume": 23.89, "a": 8.745}, "minus_measured": {"volume": 0.13, "a": 0.015}, "volume_above_measured_percent": 0.5, "magnetic_order": "none"}, {"method": "r²SCAN, at 300 K with vibrations", "program": "Our DFT code; the learned potential PET-MAD; the learned potential PET-OMat", "structure_from": "r²SCAN", "calculation": "quasi-harmonic phonons", "notes": ["Learned potentials only chose its wavevectors and screened its stability."], "values": {"volume": 24.36}, "details": {"volume": "and 23.99 without them"}, "minus_measured": {"volume": 0.6}, "vCPU_hours": 4.2, "longest_run": "Our DFT code, r²SCAN single point (28 atoms, 48 k-points): 85 s on 16 vCPUs (Intel Xeon)"}], "hybrid functionals": [{"method": "B3LYP", "program": "our DFT code", "values": {"volume": 24.96, "a": 8.874}, "minus_measured": {"volume": 1.2, "a": 0.144}, "volume_above_measured_percent": 5.0, "magnetic_order": "none", "vCPU_hours": 3.1, "longest_run": "Our DFT code, B3LYP relaxation (14 atoms, 32 k-points, 5 steps): 2.2 min on 16 vCPUs (AMD EPYC)"}, {"method": "HSE06", "program": "our DFT code", "values": {"volume": 23.64, "a": 8.715}, "minus_measured": {"volume": -0.12, "a": -0.015}, "volume_above_measured_percent": -0.5, "magnetic_order": "none", "vCPU_hours": 2.9, "longest_run": "Our DFT code, r²SCAN+U single point (28 atoms, 64 k-points, spin-polarised, light settings): 1.8 min on 16 vCPUs (AMD EPYC)"}, {"method": "HSE06+D3", "program": "our DFT code", "values": {"volume": 22.47, "a": 8.568}, "minus_measured": {"volume": -1.29, "a": -0.162}, "volume_above_measured_percent": -5.5, "magnetic_order": "none", "vCPU_hours": 2.4, "longest_run": "Our DFT code, HSE06+D3 relaxation (14 atoms, 32 k-points, 5 steps): 2.4 min on 16 vCPUs (AMD EPYC)"}, {"method": "HSEsol", "program": "our DFT code", "values": {"volume": 22.95, "a": 8.629}, "minus_measured": {"volume": -0.81, "a": -0.101}, "volume_above_measured_percent": -3.4, "magnetic_order": "none", "vCPU_hours": 3.0, "longest_run": "Our DFT code, HSEsol relaxation (14 atoms, 32 k-points, 5 steps): 1.9 min on 16 vCPUs (AMD EPYC)"}, {"method": "PBE0", "program": "our DFT code", "values": {"volume": 23.65, "a": 8.716}, "minus_measured": {"volume": -0.11, "a": -0.014}, "volume_above_measured_percent": -0.5, "magnetic_order": "none", "vCPU_hours": 4.3, "longest_run": "Our DFT code, PBE0 relaxation (14 atoms, 32 k-points, 4 steps): 6.9 min on 16 vCPUs (AMD EPYC)"}, {"method": "r²SCAN0", "program": "our DFT code", "values": {"volume": 23.83, "a": 8.739}, "minus_measured": {"volume": 0.07, "a": 0.009}, "volume_above_measured_percent": 0.3, "magnetic_order": "none", "vCPU_hours": 3.0, "longest_run": "Our DFT code, r²SCAN0 relaxation (14 atoms, 32 k-points, 4 steps): 2.0 min on 16 vCPUs (AMD EPYC)"}, {"method": "r²SCANh", "program": "our DFT code", "values": {"volume": 23.92, "a": 8.749}, "minus_measured": {"volume": 0.16, "a": 0.019}, "volume_above_measured_percent": 0.7, "magnetic_order": "none", "vCPU_hours": 2.9, "longest_run": "Our DFT code, r²SCAN+U single point (28 atoms, 64 k-points, spin-polarised, light settings): 1.8 min on 16 vCPUs (AMD EPYC)"}]}, "without_a_value": [{"methods": ["OFR2 in VASP"], "why": "Our set-up doesn't run it."}, {"methods": ["AFQMC on the volume, on r²SCAN in our DFT code"], "why": "Our set-up doesn't run it: AFQMC isn't set up for La, for want of an atomic dataset with which its Hartree–Fock and RPA parts are known to be sound."}]}